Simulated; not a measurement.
{"formula": "ZrV2", "space_group": "Fd-3m", "property": "cell", "units": {"volume": "Å³ per atom", "a": "Å"}, "notes": ["The measured volume is a single paper's, mostly at room temperature, and other papers' can differ from it by 1 or 2%.", "A calculated cell leaves out zero-point and thermal expansion, unless its method names them.", "The starting structure is a measured one from the Crystallography Open Database, with 6 atoms in the primitive cell.", "Each ground state has the lowest of a few collinear magnetic orders, which needn't be the real crystal's.", "A method without structure_from relaxed the crystal itself. Its time sums all of its runs on this crystal, with any search of magnetic orders. A method with structure_from starts from that ground state, whose runs its time leaves out, and so does one with relaxed_again_from, which then relaxes the crystal by its own method. Runs on elements and free atoms, which many crystals share, are mostly left out too. Machines differ, so like runs' times can differ severalfold. K-points are counted before symmetry."], "measured": [{"quantity": "volume", "value": 17.15, "conditions": "at an unlisted temperature", "source": "Physica Status Solidi, Sectio A: Applied Research 31, 655, 1975; COD 1539828"}, {"quantity": "a", "value": 7.439, "conditions": "at an unlisted temperature", "source": "Physica Status Solidi, Sectio A: Applied Research 31, 655, 1975; COD 1539828"}], "calculated": {"the local density approximation": [{"method": "LDA", "program": "our DFT code", "values": {"volume": 15.42, "a": 7.179}, "minus_measured": {"volume": -1.73, "a": -0.26}, "volume_above_measured_percent": -10.1, "magnetic_order": "none", "vCPU_hours": 0.19, "longest_run": "Our DFT code, LDA single point (12 atoms, 216 k-points, spin-polarised, light settings): 57 s on 4 vCPUs (Intel Xeon)"}], "GGAs": [{"method": "BLYP", "program": "our DFT code", "values": {"volume": 17.06, "a": 7.426}, "minus_measured": {"volume": -0.09, "a": -0.013}, "volume_above_measured_percent": -0.5, "magnetic_order": "none", "vCPU_hours": 0.25, "longest_run": "Our DFT code, BLYP single point (12 atoms, 216 k-points, spin-polarised, light settings): 43 s on 4 vCPUs (Intel Xeon)"}, {"method": "PBE", "program": "our DFT code", "values": {"volume": 16.56, "a": 7.352}, "minus_measured": {"volume": -0.59, "a": -0.087}, "volume_above_measured_percent": -3.5, "magnetic_order": "none", "vCPU_hours": 0.25, "longest_run": "Our DFT code, PBE single point (12 atoms, 216 k-points, spin-polarised, light settings): 75 s on 4 vCPUs (Intel Xeon)"}, {"method": "PBEsol", "program": "our DFT code", "values": {"volume": 15.91, "a": 7.255}, "minus_measured": {"volume": -1.24, "a": -0.184}, "volume_above_measured_percent": -7.2, "magnetic_order": "none", "vCPU_hours": 0.19, "longest_run": "Our DFT code, PBEsol single point (12 atoms, 216 k-points, spin-polarised, light settings): 35 s on 4 vCPUs (Intel Xeon)"}, {"method": "revPBE", "program": "our DFT code", "values": {"volume": 16.85, "a": 7.395}, "minus_measured": {"volume": -0.3, "a": -0.044}, "volume_above_measured_percent": -1.8, "magnetic_order": "none", "vCPU_hours": 0.26, "longest_run": "Our DFT code, revPBE single point (12 atoms, 216 k-points, spin-polarised, light settings): 75 s on 4 vCPUs (Intel Xeon)"}, {"method": "RPBE", "program": "our DFT code", "values": {"volume": 16.97, "a": 7.412}, "minus_measured": {"volume": -0.18, "a": -0.027}, "volume_above_measured_percent": -1.1, "magnetic_order": "none", "vCPU_hours": 0.34, "longest_run": "Our DFT code, RPBE single point (12 atoms, 256 k-points, spin-polarised, light settings): 95 s on 4 vCPUs (Intel Xeon)"}], "GGAs with dispersion forces": [{"method": "BEEF-vdW", "program": "VASP 6.6.1", "values": {"volume": 16.64, "a": 7.365}, "minus_measured": {"volume": -0.51, "a": -0.074}, "volume_above_measured_percent": -3.0, "magnetic_order": "none"}, {"method": "optB86b-vdW", "program": "VASP 6.6.1", "values": {"volume": 16.17, "a": 7.295}, "minus_measured": {"volume": -0.98, "a": -0.144}, "volume_above_measured_percent": -5.7, "magnetic_order": "none"}, {"method": "optB88-vdW", "program": "VASP 6.6.1", "values": {"volume": 16.36, "a": 7.323}, "minus_measured": {"volume": -0.79, "a": -0.116}, "volume_above_measured_percent": -4.6, "magnetic_order": "none"}, {"method": "PBE+D3", "program": "our DFT code", "values": {"volume": 15.83, "a": 7.243}, "minus_measured": {"volume": -1.32, "a": -0.196}, "volume_above_measured_percent": -7.7, "magnetic_order": "none", "vCPU_hours": 0.16, "longest_run": "Our DFT code, PBE+D3 single point (12 atoms, 216 k-points, spin-polarised, light settings): 22 s on 4 vCPUs (AMD EPYC)"}, {"method": "rev-vdW-DF2", "program": "VASP 6.6.1", "values": {"volume": 16.2, "a": 7.299}, "minus_measured": {"volume": -0.95, "a": -0.14}, "volume_above_measured_percent": -5.5, "magnetic_order": "none"}, {"method": "revPBE+D3", "program": "our DFT code", "values": {"volume": 15.5, "a": 7.191}, "minus_measured": {"volume": -1.65, "a": -0.248}, "volume_above_measured_percent": -9.7, "magnetic_order": "none", "vCPU_hours": 0.31, "longest_run": "Our DFT code, revPBE+D3 single point (12 atoms, 256 k-points, spin-polarised, light settings): 78 s on 4 vCPUs (Intel Xeon)"}, {"method": "rVV10", "program": "VASP 6.6.1", "values": {"volume": 16.79, "a": 7.387}, "minus_measured": {"volume": -0.36, "a": -0.052}, "volume_above_measured_percent": -2.1, "magnetic_order": "none"}, {"method": "vdW-DF-cx", "program": "VASP 6.6.1", "values": {"volume": 15.98, "a": 7.266}, "minus_measured": {"volume": -1.17, "a": -0.173}, "volume_above_measured_percent": -6.8, "magnetic_order": "none"}, {"method": "vdW-DF2", "program": "VASP 6.6.1", "values": {"volume": 17.4, "a": 7.475}, "minus_measured": {"volume": 0.25, "a": 0.036}, "volume_above_measured_percent": 1.4, "magnetic_order": "none"}, {"method": "vdW-DF3-opt2", "program": "VASP 6.6.1", "values": {"volume": 16.14, "a": 7.29}, "minus_measured": {"volume": -1.01, "a": -0.149}, "volume_above_measured_percent": -5.9, "magnetic_order": "none"}], "meta-GGAs": [{"method": "LAK", "program": "VASP 6.6.1", "values": {"volume": 18.38}, "minus_measured": {"volume": 1.23}, "volume_above_measured_percent": 7.2, "magnetic_order": "antiferromagnetic, undecided", "notes_on_the_results": {"notes": ["Its relaxed structure has space group I4_1/amd, to within 0.1 Å."]}}, {"method": "MS2", "program": "VASP 6.6.1", "notes": ["In our tests on magnetic metals, MS2's runs in VASP on one structure settled in states up to 0.17 eV per atom apart."], "values": {"volume": 16.45, "a": 7.336}, "minus_measured": {"volume": -0.7, "a": -0.103}, "volume_above_measured_percent": -4.1, "magnetic_order": "antiferromagnetic, undecided"}, {"method": "revTPSS", "program": "VASP 6.6.1", "values": {"volume": 16.15, "a": 7.291}, "minus_measured": {"volume": -1.0, "a": -0.148}, "volume_above_measured_percent": -5.9, "magnetic_order": "none"}, {"method": "r²SCAN", "program": "our DFT code", "values": {"volume": 17.02, "a": 7.42}, "minus_measured": {"volume": -0.13, "a": -0.019}, "volume_above_measured_percent": -0.8, "magnetic_order": "antiferromagnetic, undecided", "vCPU_hours": 0.86, "longest_run": "Our DFT code, r²SCAN single point (12 atoms, 216 k-points, spin-polarised, light settings): 2.7 min on 4 vCPUs (Intel Xeon)"}, {"method": "r²SCAN", "program": "VASP 6.6.1", "values": {"volume": 17.3}, "minus_measured": {"volume": 0.15}, "volume_above_measured_percent": 0.9, "magnetic_order": "antiferromagnetic, undecided", "notes_on_the_results": {"notes": ["Its relaxed structure has space group I4_1/amd, to within 0.1 Å."]}}, {"method": "r²SCAN+D3", "program": "our DFT code", "values": {"volume": 16.59, "a": 7.356}, "minus_measured": {"volume": -0.56, "a": -0.083}, "volume_above_measured_percent": -3.3, "magnetic_order": "antiferromagnetic, undecided", "vCPU_hours": 0.86, "longest_run": "Our DFT code, r²SCAN+D3 single point (12 atoms, 256 k-points, spin-polarised, light settings): 3.7 min on 4 vCPUs (AMD EPYC)"}, {"method": "r²SCAN+D4", "program": "our DFT code", "values": {"volume": 16.9, "a": 7.403}, "minus_measured": {"volume": -0.25, "a": -0.036}, "volume_above_measured_percent": -1.5, "magnetic_order": "antiferromagnetic, undecided", "vCPU_hours": 0.65, "longest_run": "Our DFT code, r²SCAN+D4 single point (12 atoms, 256 k-points, spin-polarised, light settings): 1.9 min on 4 vCPUs (AMD EPYC)"}, {"method": "r²SCAN+rVV10", "program": "our DFT code", "values": {"volume": 16.82, "a": 7.391}, "minus_measured": {"volume": -0.33, "a": -0.048}, "volume_above_measured_percent": -1.9, "magnetic_order": "antiferromagnetic, undecided", "vCPU_hours": 1.2, "longest_run": "Our DFT code, r²SCAN+rVV10 single point (12 atoms, 256 k-points, spin-polarised, light settings): 2.1 min on 16 vCPUs (AMD EPYC)"}, {"method": "SCAN", "program": "VASP 6.6.1", "values": {"volume": 16.85, "a": 7.395}, "minus_measured": {"volume": -0.3, "a": -0.044}, "volume_above_measured_percent": -1.8, "magnetic_order": "ferrimagnetic, undecided"}], "hybrid functionals": [{"method": "B3LYP", "program": "our DFT code", "values": {"volume": 18.0}, "minus_measured": {"volume": 0.85}, "volume_above_measured_percent": 4.9, "magnetic_order": "antiferromagnetic, undecided", "vCPU_hours": 8.7, "longest_run": "Our DFT code, B3LYP relaxation (6 atoms, 5×5×5 k-mesh, spin-polarised, 12 steps): 12 min on 16 vCPUs (AMD EPYC)", "notes_on_the_results": {"notes": ["Its relaxed structure has space group I4_1/amd."]}}, {"method": "HSE06", "program": "our DFT code", "values": {"volume": 17.66}, "minus_measured": {"volume": 0.51}, "volume_above_measured_percent": 3.0, "magnetic_order": "ferrimagnetic, undecided", "vCPU_hours": 7.8, "longest_run": "Our DFT code, HSE06 relaxation (6 atoms, 5×5×5 k-mesh, spin-polarised, 10 steps): 12 min on 16 vCPUs (AMD EPYC)"}, {"method": "HSE06+D3", "program": "our DFT code", "values": {"volume": 16.44}, "minus_measured": {"volume": -0.71}, "volume_above_measured_percent": -4.1, "magnetic_order": "ferrimagnetic, undecided", "vCPU_hours": 6.0, "longest_run": "Our DFT code, HSE06+D3 relaxation (6 atoms, 5×5×5 k-mesh, spin-polarised, 11 steps): 11 min on 16 vCPUs (AMD EPYC)"}, {"method": "HSEsol", "program": "our DFT code", "values": {"volume": 16.98}, "minus_measured": {"volume": -0.17}, "volume_above_measured_percent": -1.0, "magnetic_order": "ferrimagnetic, undecided", "vCPU_hours": 11, "longest_run": "Our DFT code, HSEsol relaxation (6 atoms, 5×5×5 k-mesh, spin-polarised, 11 steps): 22 min on 16 vCPUs (AMD EPYC)"}, {"method": "PBE0", "program": "our DFT code", "values": {"volume": 17.82, "a": 7.535}, "minus_measured": {"volume": 0.67, "a": 0.096}, "volume_above_measured_percent": 3.9, "magnetic_order": "antiferromagnetic, undecided", "vCPU_hours": 5.0, "longest_run": "Our DFT code, PBE0 relaxation (6 atoms, 5×5×5 k-mesh, spin-polarised, 7 steps): 6.2 min on 16 vCPUs (AMD EPYC)"}, {"method": "r²SCANh", "program": "our DFT code", "values": {"volume": 17.6}, "minus_measured": {"volume": 0.45}, "volume_above_measured_percent": 2.6, "magnetic_order": "ferrimagnetic, undecided", "vCPU_hours": 7.7, "longest_run": "Our DFT code, r²SCANh relaxation (6 atoms, 5×5×5 k-mesh, spin-polarised, 13 steps): 17 min on 16 vCPUs (AMD EPYC)"}]}, "without_a_value": [{"methods": ["r²SCAN0 in our DFT code", "AM05 in VASP"], "why": "It gave no result. The electrons did not reach self-consistency."}, {"methods": ["PBE+U in our DFT code"], "why": "Our set-up doesn't run it: PBE+U's Hubbard U and elements' energies were fitted to oxides, and don't hold in an alloy."}], "notes_on_the_results": {"notes_on_several_methods": [{"methods": ["SCAN", "HSE06", "HSE06+D3", "HSEsol", "r²SCANh"], "note": "Its ground state is ferrimagnetic by opposed spins, unequal in size or number, on sites that are all alike in the starting structure."}, {"methods": ["HSE06", "HSE06+D3", "HSEsol", "r²SCANh"], "note": "Its relaxed structure has space group Imma."}]}}